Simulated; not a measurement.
{"formula": "W", "space_group": "Im-3m", "property": "heat capacity and entropy", "units": {"heat capacity": "J/(K·mol of atoms)", "standard entropy": "J/(K·mol of atoms)"}, "notes": ["A measured heat capacity is at constant pressure, and so tends to lie above one at constant volume. It also includes any share of the spins and of the conduction electrons.", "A measured entropy includes any share of the spins and of the conduction electrons, and what expansion adds, which a value at a fixed volume leaves out.", "The starting structure is a measured one from the Crystallography Open Database, with 1 atom in the primitive cell.", "A method without structure_from relaxed the crystal itself. Its time sums all of its runs on this crystal, with any search of magnetic orders. A method with structure_from starts from that ground state, whose runs its time leaves out, and so does one with relaxed_again_from, which then relaxes the crystal by its own method. Runs on elements and free atoms, which many crystals share, are mostly left out too. Machines differ, so like runs' times can differ severalfold. K-points are counted before symmetry."], "measured": [{"quantity": "heat capacity", "value": 24.35, "conditions": "at 300 K, from several sets of measurements", "source": "assessed by White and Collocott, Journal of Physical and Chemical Reference Data, 1984"}, {"quantity": "standard entropy", "value": 32.6, "conditions": "at 298 K", "source": "quoted by the CRC Handbook of Chemistry and Physics, 2000"}], "calculated": {"learned potentials": [{"method": "PET-MAD, quasi-harmonic to first order, at constant pressure, on a structure that the potential relaxed and DFT didn't, at 300 K", "program": "the learned potential PET-MAD", "relaxed_again_from": "r²SCAN", "calculation": "quasi-harmonic phonons in a learned potential", "values": {"heat capacity": 24.0}, "minus_measured": {"heat capacity": -0.4}, "vCPU_hours": 0.057, "longest_run": "The learned potential PET-MAD, relaxation, and quasi-harmonic phonons in supercells (1-atom unit cell): 34 s on 4 vCPUs (AMD EPYC)"}, {"method": "PET-OMAD, quasi-harmonic to first order, at constant pressure, on a structure that the potential relaxed and DFT didn't, at 300 K", "program": "the learned potential PET-OMAD", "relaxed_again_from": "r²SCAN", "calculation": "quasi-harmonic phonons in a learned potential", "values": {"heat capacity": 24.0}, "minus_measured": {"heat capacity": -0.4}, "vCPU_hours": 0.042, "longest_run": "The learned potential PET-OMAD, relaxation, and quasi-harmonic phonons in supercells (1-atom unit cell): 27 s on 4 vCPUs (AMD EPYC)"}, {"method": "PET-OMat, quasi-harmonic to first order, at constant pressure, on a structure that the potential relaxed and DFT didn't, at 300 K", "program": "the learned potential PET-OMat", "relaxed_again_from": "r²SCAN", "calculation": "quasi-harmonic phonons in a learned potential", "values": {"heat capacity": 24.0}, "minus_measured": {"heat capacity": -0.4}, "vCPU_hours": 0.043, "longest_run": "The learned potential PET-OMat, relaxation, and quasi-harmonic phonons in supercells (1-atom unit cell): 28 s on 4 vCPUs (AMD EPYC)"}], "GGAs": [{"method": "PBEsol, quasi-harmonic to first order, at constant pressure, with the electrons' part, if any, at 300 K, on the crystal relaxed again in that", "program": "The DFT code; the learned potential PET-OMAD; the learned potential PET-MAD; the learned potential PET-OMat", "relaxed_again_from": "r²SCAN", "calculation": "quasi-harmonic phonons", "notes": ["Learned potentials only chose its wavevectors and screened its stability."], "values": {"heat capacity": 24.2}, "minus_measured": {"heat capacity": -0.2}, "vCPU_hours": 0.28, "longest_run": "PBEsol single point (6 atoms, 336 k-points): 16 s on 4 vCPUs (Intel Xeon)"}], "meta-GGAs": [{"method": "r²SCAN, quasi-harmonic to first order, at constant pressure, with the electrons' part, if any, at 300 K", "program": "The DFT code; the learned potential PET-OMAD; the learned potential PET-MAD; the learned potential PET-OMat", "structure_from": "r²SCAN", "calculation": "quasi-harmonic phonons", "notes": ["Learned potentials only chose its wavevectors and screened its stability."], "values": {"heat capacity": 24.1}, "minus_measured": {"heat capacity": -0.2}, "vCPU_hours": 0.51, "longest_run": "r²SCAN single point (6 atoms, 288 k-points): 32 s on 4 vCPUs (Intel Xeon)"}]}}